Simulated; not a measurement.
{"formula": "PtS2", "space_group": "P-3m1", "property": "heat capacity and entropy", "units": {"heat capacity": "J/(K·mol of atoms)", "standard entropy": "J/(K·mol of atoms)"}, "notes": ["A measured heat capacity is at constant pressure, and so tends to lie above one at constant volume. It also includes any share of the spins and of the conduction electrons.", "A measured entropy includes any share of the spins and of the conduction electrons, and what expansion adds, which a value at a fixed volume leaves out.", "The starting structure is a measured one from the Crystallography Open Database, with 3 atoms in the primitive cell.", "A method without structure_from relaxed the crystal itself. Its time sums all of its runs on this crystal, with any search of magnetic orders. A method with structure_from starts from that ground state, whose runs its time leaves out, and so does one with relaxed_again_from, which then relaxes the crystal by its own method. Runs on elements and free atoms, which many crystals share, are mostly left out too. Machines differ, so like runs' times can differ severalfold. K-points are counted before symmetry."], "measured": [{"quantity": "heat capacity", "value": 21.97, "conditions": "at 298.15 K, from a thermochemical table", "source": "quoted by the CRC Handbook of Chemistry and Physics, 2000"}, {"quantity": "standard entropy", "value": 24.9, "conditions": "at 298.15 K, from a thermochemical table", "source": "quoted by the CRC Handbook of Chemistry and Physics, 2000"}], "calculated": {"learned potentials": [{"method": "PET-MAD", "program": "the learned potential PET-MAD", "relaxed_again_from": "r²SCAN+rVV10", "calculation": "harmonic phonons in a learned potential", "qualified_as": {"heat capacity": "harmonic, at constant volume, on a structure that the potential relaxed and DFT didn't, at 298 K", "standard entropy": "harmonic, on a structure that the potential relaxed and DFT didn't, at 298 K"}, "notes": ["PET-MAD learned no dispersion forces, so the low modes that move whole layers, chains or molecules are unsure."], "values": {"heat capacity": 21.9, "standard entropy": 25.7}, "minus_measured": {"heat capacity": -0.1, "standard entropy": 0.8}, "vCPU_hours": 0.029, "longest_run": "phonopy, phonon spectrum and thermal properties from given force constants (3 atoms): 2 s on 4 vCPUs (Intel Xeon)"}, {"method": "PET-OMAD", "program": "the learned potential PET-OMAD", "relaxed_again_from": "r²SCAN+rVV10", "calculation": "harmonic phonons in a learned potential", "qualified_as": {"heat capacity": "harmonic, at constant volume, on a structure that the potential relaxed and DFT didn't, at 298 K", "standard entropy": "harmonic, on a structure that the potential relaxed and DFT didn't, at 298 K"}, "notes": ["PET-OMAD learned no dispersion forces, so the low modes that move whole layers, chains or molecules are unsure."], "values": {"heat capacity": 21.9, "standard entropy": 25.8}, "minus_measured": {"heat capacity": -0.1, "standard entropy": 0.9}, "vCPU_hours": 0.019, "longest_run": "phonopy, phonon spectrum and thermal properties from given force constants (3 atoms): 1 s on 4 vCPUs (Intel Xeon)"}, {"method": "PET-OMat", "program": "the learned potential PET-OMat", "relaxed_again_from": "r²SCAN+rVV10", "calculation": "harmonic phonons in a learned potential", "qualified_as": {"heat capacity": "harmonic, at constant volume, on a structure that the potential relaxed and DFT didn't, at 298 K", "standard entropy": "harmonic, on a structure that the potential relaxed and DFT didn't, at 298 K"}, "notes": ["PET-OMat learned no dispersion forces, so the low modes that move whole layers, chains or molecules are unsure."], "values": {"heat capacity": 22.0, "standard entropy": 26.3}, "minus_measured": {"heat capacity": 0.0, "standard entropy": 1.4}, "vCPU_hours": 0.022, "longest_run": "phonopy, phonon spectrum and thermal properties from given force constants (3 atoms): 2 s on 4 vCPUs (Intel Xeon)"}], "GGAs": [{"method": "PBEsol", "program": "dft", "relaxed_again_from": "r²SCAN+rVV10", "calculation": "harmonic phonons", "qualified_as": {"heat capacity": "harmonic, at constant volume, at 298 K, on the crystal relaxed again in that; relaxed again to a c axis 7% shorter than its ground state's", "standard entropy": "harmonic, at 298 K, on the crystal relaxed again in that; relaxed again to a c axis 7% shorter than its ground state's"}, "caution": "Some of these results are doubtful; see the notes after them.", "values": {"heat capacity": 21.8, "standard entropy": 25.3}, "minus_measured": {"heat capacity": -0.2, "standard entropy": 0.4}, "vCPU_hours": 5.6, "longest_run": "PBEsol single point (3 atoms, 3,072 k-points): 82 s on 4 vCPUs (Intel Xeon)", "notes_on_the_results": {"notes": ["The crystal was first relaxed again in that method, from 18.68 to 17.56 Å³ per atom (with c 7% shorter than in r²SCAN+rVV10). That method has no dispersion forces, so the low modes that move whole layers, chains or molecules are unsure.", "The band gap in PBEsol is too small for Born charges, so the LO–TO splitting is left out near Γ, and the top of each band of modes may be too low.", "In PBEsol the crystal relaxed again to a c axis 7% shorter than its ground state's. So a difference from a value for the ground state's structure may be partly the structure's."]}}], "meta-GGAs": [{"method": "r²SCAN+rVV10", "program": "dft", "structure_from": "r²SCAN+rVV10", "calculation": "harmonic phonons", "qualified_as": {"heat capacity": "harmonic, at constant volume, at 298 K", "standard entropy": "harmonic, at 298 K"}, "values": {"heat capacity": 21.7, "standard entropy": 25.0}, "minus_measured": {"heat capacity": -0.3, "standard entropy": 0.1}, "vCPU_hours": 11, "longest_run": "r²SCAN DFPT permittivity and Born charges with their ground state (3 atoms, 450 k-points, 576-point k-mesh for the field's response in a reduced basis): 3.8 min on 4 vCPUs (Intel Xeon)"}]}}